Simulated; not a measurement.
{"formula": "SrS", "space_group": "Fm-3m", "property": "permittivity and refractive index", "units": {}, "notes": ["An index that is measured with visible or near-infrared light lies above its long-wavelength limit, and the more so the nearer the light is to the gap.", "The starting structure is a measured one from the Crystallography Open Database, with 2 atoms in the primitive cell.", "A method without structure_from relaxed the crystal itself. Its time sums all of its runs on this crystal, with any search of magnetic orders. A method with structure_from starts from that ground state, whose runs its time leaves out, and so does one with relaxed_again_from, which then relaxes the crystal by its own method. Runs on elements and free atoms, which many crystals share, are mostly left out too. Machines differ, so like runs' times can differ severalfold. K-points are counted before symmetry."], "measured": [{"quantity": "refractive index", "value": 2.107, "conditions": "for light of 589 nm, at room temperature", "source": "quoted by Wikipedia"}], "calculated": {"the local density approximation": [{"method": "LDA, of the electrons alone, at long wavelengths", "program": "our DFT code", "structure_from": "LDA", "calculation": "the dielectric response", "qualified_as": {"refractive index": "not at the measured wavelength"}, "values": {"refractive index": 2.23}, "vCPU_hours": 0.022, "longest_run": "Our DFT code, LDA DFPT Γ-point phonons, permittivity and Born charges with their ground state (2 atoms, 7×7×7 k-mesh, 8×8×8 k-mesh for the field's response in a reduced basis): 20 s on 4 vCPUs (Intel Xeon)"}], "GGAs": [{"method": "BLYP, of the electrons alone, at long wavelengths", "program": "our DFT code", "structure_from": "BLYP", "calculation": "the dielectric response", "qualified_as": {"refractive index": "not at the measured wavelength"}, "values": {"refractive index": 2.11}, "vCPU_hours": 0.01, "longest_run": "Our DFT code, BLYP DFPT Γ-point phonons, permittivity and Born charges with their ground state (2 atoms, 6×6×6 k-mesh, 6×6×6 k-mesh for the field's response in a reduced basis): 9 s on 4 vCPUs (Intel Xeon)"}, {"method": "PBE, of the electrons alone, at long wavelengths", "program": "our DFT code", "structure_from": "PBE", "calculation": "the dielectric response", "qualified_as": {"refractive index": "not at the measured wavelength"}, "values": {"refractive index": 2.15}, "vCPU_hours": 0.0078, "longest_run": "Our DFT code, PBE DFPT Γ-point phonons, permittivity and Born charges with their ground state (2 atoms, 7×7×7 k-mesh, 8×8×8 k-mesh for the field's response in a reduced basis): 7 s on 4 vCPUs (AMD EPYC)"}, {"method": "PBEsol, of the electrons alone, at long wavelengths", "program": "our DFT code", "structure_from": "PBEsol", "calculation": "the dielectric response", "qualified_as": {"refractive index": "not at the measured wavelength"}, "values": {"refractive index": 2.2}, "vCPU_hours": 0.0067, "longest_run": "Our DFT code, PBEsol DFPT Γ-point phonons, permittivity and Born charges with their ground state (2 atoms, 7×7×7 k-mesh, 8×8×8 k-mesh for the field's response in a reduced basis): 6 s on 4 vCPUs (Intel Xeon)"}, {"method": "PBEsol, on the structure from r²SCAN+rVV10, of the electrons alone, at long wavelengths", "program": "our DFT code", "structure_from": "r²SCAN+rVV10", "calculation": "the electrons' response", "qualified_as": {"refractive index": "not at the measured wavelength"}, "values": {"refractive index": 2.19}, "vCPU_hours": 0.0056, "longest_run": "Our DFT code, PBEsol DFPT permittivity and Born charges with their ground state (2 atoms, 6×6×6 k-mesh, 6×6×6 k-mesh for the field's response in a reduced basis): 4 s on 4 vCPUs (Intel Xeon)"}, {"method": "revPBE, of the electrons alone, at long wavelengths", "program": "our DFT code", "structure_from": "revPBE", "calculation": "the dielectric response", "qualified_as": {"refractive index": "not at the measured wavelength"}, "values": {"refractive index": 2.12}, "vCPU_hours": 0.0067, "longest_run": "Our DFT code, revPBE DFPT Γ-point phonons, permittivity and Born charges with their ground state (2 atoms, 6×6×6 k-mesh, 6×6×6 k-mesh for the field's response in a reduced basis): 6 s on 4 vCPUs (Intel Xeon)"}, {"method": "RPBE, of the electrons alone, at long wavelengths", "program": "our DFT code", "structure_from": "RPBE", "calculation": "the dielectric response", "qualified_as": {"refractive index": "not at the measured wavelength"}, "values": {"refractive index": 2.11}, "vCPU_hours": 0.0089, "longest_run": "Our DFT code, RPBE DFPT Γ-point phonons, permittivity and Born charges with their ground state (2 atoms, 6×6×6 k-mesh, 6×6×6 k-mesh for the field's response in a reduced basis): 8 s on 4 vCPUs (Intel Xeon)"}], "GGAs with dispersion forces": [{"method": "PBE+D3, of the electrons alone, at long wavelengths", "program": "our DFT code", "structure_from": "PBE+D3", "calculation": "the dielectric response", "qualified_as": {"refractive index": "not at the measured wavelength"}, "values": {"refractive index": 2.17}, "vCPU_hours": 0.0089, "longest_run": "Our DFT code, PBE+D3 DFPT Γ-point phonons, permittivity and Born charges with their ground state (2 atoms, 7×7×7 k-mesh, 8×8×8 k-mesh for the field's response in a reduced basis): 8 s on 4 vCPUs (Intel Xeon)"}, {"method": "revPBE+D3, of the electrons alone, at long wavelengths", "program": "our DFT code", "structure_from": "revPBE+D3", "calculation": "the dielectric response", "qualified_as": {"refractive index": "not at the measured wavelength"}, "values": {"refractive index": 2.15}, "vCPU_hours": 0.0078, "longest_run": "Our DFT code, revPBE+D3 DFPT Γ-point phonons, permittivity and Born charges with their ground state (2 atoms, 7×7×7 k-mesh, 8×8×8 k-mesh for the field's response in a reduced basis): 7 s on 4 vCPUs (Intel Xeon)"}], "meta-GGAs": [{"method": "r²SCAN+D3, of the electrons alone, at long wavelengths", "program": "our DFT code", "structure_from": "r²SCAN+D3", "calculation": "the dielectric response", "qualified_as": {"refractive index": "not at the measured wavelength"}, "values": {"refractive index": 2.07}, "vCPU_hours": 0.018, "longest_run": "Our DFT code, r²SCAN+D3 DFPT Γ-point phonons, permittivity and Born charges with their ground state (2 atoms, 6×6×6 k-mesh, 6×6×6 k-mesh for the field's response in a reduced basis): 16 s on 4 vCPUs (Intel Xeon)"}, {"method": "r²SCAN+rVV10 with independent particles and r²SCAN+rVV10's gap, at 589 nm", "program": "our DFT code", "structure_from": "r²SCAN+rVV10", "calculation": "an absorption spectrum", "values": {"refractive index": 2.25}, "minus_measured": {"refractive index": 0.14}, "vCPU_hours": 0.022, "longest_run": "Our DFT code, r²SCAN+rVV10 single point with independent-particle optics (2 atoms, 7×7×7 k-mesh, 16 empty bands): 12 s on 4 vCPUs (Intel Xeon)", "time_is_shared_with": ["r²SCAN+rVV10 with independent particles and r²SCAN+rVV10's gap, at long wavelengths"]}, {"method": "r²SCAN+rVV10 with independent particles and r²SCAN+rVV10's gap, at long wavelengths", "program": "our DFT code", "structure_from": "r²SCAN+rVV10", "calculation": "an absorption spectrum", "qualified_as": {"refractive index": "not at the measured wavelength"}, "values": {"refractive index": 2.14}, "vCPU_hours": 0.022, "longest_run": "Our DFT code, r²SCAN+rVV10 single point with independent-particle optics (2 atoms, 7×7×7 k-mesh, 16 empty bands): 12 s on 4 vCPUs (Intel Xeon)", "time_is_shared_with": ["r²SCAN+rVV10 with independent particles and r²SCAN+rVV10's gap, at 589 nm"]}, {"method": "r²SCAN+rVV10, of the electrons alone, at long wavelengths", "program": "VASP 6.6.1", "structure_from": "r²SCAN+rVV10", "calculation": "the dielectric response", "qualified_as": {"refractive index": "not at the measured wavelength"}, "notes": ["VASP calculated the response to a field from finite fields, and the vibrations at Γ from displacements in r²SCAN+rVV10, for the crystal as our DFT code relaxed it."], "values": {"refractive index": 2.08}}, {"method": "r²SCAN, of the electrons alone, at long wavelengths", "program": "our DFT code", "structure_from": "r²SCAN+rVV10", "calculation": "the dielectric response", "qualified_as": {"refractive index": "not at the measured wavelength"}, "values": {"refractive index": 2.07}, "vCPU_hours": 0.041, "longest_run": "Our DFT code, r²SCAN+rVV10 finite-difference Γ-point phonons with their ground state (2 atoms, 6×6×6 k-mesh): 28 s on 4 vCPUs (Intel Xeon)"}, {"method": "r²SCAN, of the electrons alone, at long wavelengths", "program": "our DFT code", "structure_from": "r²SCAN", "calculation": "the dielectric response", "qualified_as": {"refractive index": "not at the measured wavelength"}, "values": {"refractive index": 2.07}, "vCPU_hours": 0.022, "longest_run": "Our DFT code, r²SCAN DFPT Γ-point phonons, permittivity and Born charges with their ground state (2 atoms, 6×6×6 k-mesh, 6×6×6 k-mesh for the field's response in a reduced basis): 20 s on 4 vCPUs (Intel Xeon)"}, {"method": "r²SCAN, of the electrons alone, at long wavelengths", "program": "our DFT code", "structure_from": "r²SCAN+D4", "calculation": "the dielectric response", "qualified_as": {"refractive index": "not at the measured wavelength"}, "values": {"refractive index": 2.07}, "vCPU_hours": 0.018, "longest_run": "Our DFT code, r²SCAN DFPT permittivity and Born charges with their ground state (2 atoms, 6×6×6 k-mesh, 6×6×6 k-mesh for the field's response in a reduced basis): 12 s on 4 vCPUs (Intel Xeon)"}, {"method": "r²SCAN, on the structure from r²SCAN+rVV10, of the electrons alone, at long wavelengths", "program": "our DFT code", "structure_from": "r²SCAN+rVV10", "calculation": "the electrons' response", "qualified_as": {"refractive index": "not at the measured wavelength"}, "values": {"refractive index": 2.07}, "vCPU_hours": 0.012, "longest_run": "Our DFT code, r²SCAN DFPT permittivity and Born charges with their ground state (2 atoms, 6×6×6 k-mesh, 6×6×6 k-mesh for the field's response in a reduced basis): 9 s on 4 vCPUs (Intel Xeon)"}], "hybrid functionals": [{"method": "B3LYP, of the electrons alone, at long wavelengths", "program": "our DFT code", "structure_from": "B3LYP", "calculation": "the dielectric response", "qualified_as": {"refractive index": "not at the measured wavelength"}, "values": {"refractive index": 2.02}, "vCPU_hours": 0.29, "longest_run": "Our DFT code, B3LYP DFPT permittivity and Born charges with their ground state (2 atoms, 6×6×6 k-mesh): 27 s on 16 vCPUs (Intel Xeon)"}, {"method": "HSE06+D3, of the electrons alone, at long wavelengths", "program": "our DFT code", "structure_from": "HSE06+D3", "calculation": "the dielectric response", "qualified_as": {"refractive index": "not at the measured wavelength"}, "values": {"refractive index": 2.07}, "vCPU_hours": 0.13, "longest_run": "Our DFT code, HSE06 DFPT permittivity and Born charges with their ground state (2 atoms, 4×4×4 k-mesh, 4×4×4 k-mesh for the field's response in a reduced basis, 3×3×3 k-mesh for the exact exchange in that response): 15 s on 16 vCPUs (Intel Xeon)"}, {"method": "HSE06, of the electrons alone, at long wavelengths", "program": "our DFT code", "structure_from": "HSE06", "calculation": "the dielectric response", "qualified_as": {"refractive index": "not at the measured wavelength"}, "values": {"refractive index": 2.05}, "vCPU_hours": 0.17, "longest_run": "Our DFT code, HSE06 DFPT Γ-point phonons with their ground state (2 atoms, 6×6×6 k-mesh): 17 s on 16 vCPUs (Intel Xeon)"}, {"method": "HSE06, on the structure from r²SCAN+rVV10, of the electrons alone, at long wavelengths", "program": "our DFT code", "structure_from": "r²SCAN+rVV10", "calculation": "the electrons' response", "qualified_as": {"refractive index": "not at the measured wavelength"}, "values": {"refractive index": 2.05}, "vCPU_hours": 0.17, "longest_run": "Our DFT code, HSE06 DFPT permittivity and Born charges with their ground state (2 atoms, 4×4×4 k-mesh, 4×4×4 k-mesh for the field's response in a reduced basis, 3×3×3 k-mesh for the exact exchange in that response): 37 s on 16 vCPUs (Intel Xeon)"}, {"method": "HSEsol, of the electrons alone, at long wavelengths", "program": "our DFT code", "structure_from": "HSEsol", "calculation": "the dielectric response", "qualified_as": {"refractive index": "not at the measured wavelength"}, "values": {"refractive index": 2.08}, "vCPU_hours": 0.14, "longest_run": "Our DFT code, HSEsol DFPT permittivity and Born charges with their ground state (2 atoms, 4×4×4 k-mesh, 4×4×4 k-mesh for the field's response in a reduced basis, 3×3×3 k-mesh for the exact exchange in that response): 15 s on 16 vCPUs (Intel Xeon)"}, {"method": "PBE0, of the electrons alone, at long wavelengths", "program": "our DFT code", "structure_from": "PBE0", "calculation": "the dielectric response", "qualified_as": {"refractive index": "not at the measured wavelength"}, "values": {"refractive index": 2.04}, "vCPU_hours": 0.14, "longest_run": "Our DFT code, PBE0 DFPT Γ-point phonons with their ground state (2 atoms, 6×6×6 k-mesh): 14 s on 16 vCPUs (Intel Xeon)"}, {"method": "r²SCAN+rVV10 with independent particles and HSE06's gap, at 589 nm", "program": "our DFT code", "structure_from": "r²SCAN+rVV10", "calculation": "an absorption spectrum", "values": {"refractive index": 2.15}, "minus_measured": {"refractive index": 0.04}, "vCPU_hours": 0.027, "longest_run": "Our DFT code, r²SCAN+rVV10 single point with independent-particle optics (2 atoms, 7×7×7 k-mesh, 1 k-point for the optics, 11 empty bands): 8 s on 4 vCPUs (Intel Xeon)", "time_is_shared_with": ["r²SCAN+rVV10 with independent particles and HSE06's gap, at long wavelengths"]}, {"method": "r²SCAN+rVV10 with independent particles and HSE06's gap, at long wavelengths", "program": "our DFT code", "structure_from": "r²SCAN+rVV10", "calculation": "an absorption spectrum", "qualified_as": {"refractive index": "not at the measured wavelength"}, "values": {"refractive index": 2.07}, "vCPU_hours": 0.027, "longest_run": "Our DFT code, r²SCAN+rVV10 single point with independent-particle optics (2 atoms, 7×7×7 k-mesh, 1 k-point for the optics, 11 empty bands): 8 s on 4 vCPUs (Intel Xeon)", "time_is_shared_with": ["r²SCAN+rVV10 with independent particles and HSE06's gap, at 589 nm"]}, {"method": "r²SCAN0, of the electrons alone, at long wavelengths", "program": "our DFT code", "structure_from": "r²SCAN0", "calculation": "the dielectric response", "qualified_as": {"refractive index": "not at the measured wavelength"}, "values": {"refractive index": 2.0}, "vCPU_hours": 0.55, "longest_run": "Our DFT code, r²SCAN0 DFPT permittivity and Born charges with their ground state (2 atoms, 6×6×6 k-mesh): 96 s on 16 vCPUs (Intel Xeon)"}, {"method": "r²SCANh, of the electrons alone, at long wavelengths", "program": "our DFT code", "structure_from": "r²SCANh", "calculation": "the dielectric response", "qualified_as": {"refractive index": "not at the measured wavelength"}, "values": {"refractive index": 2.04}, "vCPU_hours": 0.29, "longest_run": "Our DFT code, r²SCANh DFPT Γ-point phonons with their ground state (2 atoms, 6×6×6 k-mesh): 49 s on 16 vCPUs (Intel Xeon)"}], "GW and the Bethe–Salpeter equation": [{"method": "r²SCAN+rVV10 with independent particles and G₀W₀'s gap, at 589 nm", "program": "our DFT code", "structure_from": "r²SCAN+rVV10", "calculation": "an absorption spectrum", "notes": ["A shift to G₀W₀'s gap, with no excitons to draw the absorption back down, tends to make the index and its dispersion too low, most where the gap is wide."], "values": {"refractive index": 2.03}, "minus_measured": {"refractive index": -0.08}, "vCPU_hours": 0.35, "longest_run": "Our DFT code, G₀W₀@r²SCAN quasiparticle energies with their ground state (2 atoms, 2×2×2 k-mesh, 1,825 bands, 600 eV screening cutoff): 3.3 min on 4 vCPUs (Intel Xeon)", "time_is_shared_with": ["r²SCAN+rVV10 with independent particles and G₀W₀'s gap, at long wavelengths"]}, {"method": "r²SCAN+rVV10 with independent particles and G₀W₀'s gap, at long wavelengths", "program": "our DFT code", "structure_from": "r²SCAN+rVV10", "calculation": "an absorption spectrum", "qualified_as": {"refractive index": "not at the measured wavelength"}, "notes": ["A shift to G₀W₀'s gap, with no excitons to draw the absorption back down, tends to make the index and its dispersion too low, most where the gap is wide."], "values": {"refractive index": 1.98}, "vCPU_hours": 0.35, "longest_run": "Our DFT code, G₀W₀@r²SCAN quasiparticle energies with their ground state (2 atoms, 2×2×2 k-mesh, 1,825 bands, 600 eV screening cutoff): 3.3 min on 4 vCPUs (Intel Xeon)", "time_is_shared_with": ["r²SCAN+rVV10 with independent particles and G₀W₀'s gap, at 589 nm"]}]}}